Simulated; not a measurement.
{"formula": "Gd3Ga5O12", "space_group": "Ia-3d", "property": "thermal conductivity of the lattice", "units": {"thermal conductivity of the lattice": "W/(m K)"}, "notes": ["Defects scatter too, so a real sample's value tends to lie below a perfect crystal's.", "The starting structure is a measured one from the Crystallography Open Database, with 80 atoms in the primitive cell.", "Each ground state has the lowest of a few collinear magnetic orders, which needn't be the real crystal's.", "A method without structure_from relaxed the crystal itself. Its time sums all of its runs on this crystal, with any search of magnetic orders. A method with structure_from starts from that ground state, whose runs its time leaves out, and so does one with relaxed_again_from, which then relaxes the crystal by its own method. Runs on elements and free atoms, which many crystals share, are mostly left out too. Machines differ, so like runs' times can differ severalfold. K-points are counted before symmetry."], "measured": [{"quantity": "thermal conductivity of the lattice", "value": 8.2, "conditions": "on an undoped crystal", "source": "quoted by Ma et al., Materials, 2026"}], "calculated": {"other methods": [{"method": "Slack's formula on r²SCAN's elastic constants, at 300 K", "program": "dft", "structure_from": "r²SCAN", "calculation": "Christoffel's equation for sound", "magnetic_order_of_its_ground_state": "antiferromagnetic, undecided", "notes": ["This is Slack's formula, with a Grüneisen parameter that is only guessed from Poisson's ratio. No scattering of phonons was calculated, and it is often over twofold off."], "values": {"thermal conductivity of the lattice": 2.98}, "minus_measured": {"thermal conductivity of the lattice": -5.22}, "vCPU_hours": 34, "longest_run": "r²SCAN relaxation in a fixed cell for the elastic constants (80 atoms, 3×3×3 k-mesh, spin-polarised, 6 steps): 34 min on 16 vCPUs (Intel Xeon)"}]}}